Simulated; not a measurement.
{"formula": "MoN", "space_group": "P6_3mc", "property": "stiffness", "units": {"bulk modulus": "GPa", "isotropic shear modulus": "GPa", "hardness": "GPa"}, "notes": ["Crystals usually soften as they warm, so a modulus that is measured at room temperature tends to lie below the true one at 0 K.", "A hardness depends on the load, and on the sample's defects and grain size.", "The starting structure is a measured one from the Crystallography Open Database, with 16 atoms in the primitive cell.", "The ground states with a U are in PBE+U (U = 4.38 eV on Mo).", "Each ground state has the lowest of a few collinear magnetic orders, which needn't be the real crystal's.", "A method without structure_from relaxed the crystal itself. Its time sums all of its runs on this crystal, with any search of magnetic orders. A method with structure_from starts from that ground state, whose runs its time leaves out, and so does one with relaxed_again_from, which then relaxes the crystal by its own method. Runs on elements and free atoms, which many crystals share, are mostly left out too. Machines differ, so like runs' times can differ severalfold. K-points are counted before symmetry."], "measured": [{"quantity": "bulk modulus", "value": 335, "conditions": "roughly, by x-ray diffraction under pressure, on a powder", "source": "Wang et al., Scientific Reports, 2015"}, {"quantity": "isotropic shear modulus", "value": 190, "conditions": "by ultrasonic measurements, on a polycrystal", "source": "Zou et al., Inorganic Chemistry, 2021"}, {"quantity": "hardness", "value": 30, "conditions": "roughly, a Vickers hardness, under 0.245 and 0.49 N, by indentation, on a single crystal", "source": "Wang et al., Scientific Reports, 2015"}], "calculated": {"the local density approximation": [{"method": "LDA", "program": "our DFT code", "structure_from": "LDA", "calculation": "small strains", "values": {"bulk modulus": 387, "isotropic shear modulus": 243}, "minus_measured": {"bulk modulus": 52, "isotropic shear modulus": 53}, "vCPU_hours": 3.9, "longest_run": "Our DFT code, LDA relaxation in a fixed cell for the elastic constants (16 atoms, 12×12×12 k-mesh, 9 steps): 7.1 min on 16 vCPUs (Intel Xeon)"}], "GGAs": [{"method": "AM05", "program": "VASP 6.6.1", "structure_from": "AM05", "calculation": "small strains", "values": {"bulk modulus": 370, "isotropic shear modulus": 236}, "minus_measured": {"bulk modulus": 35, "isotropic shear modulus": 46}}, {"method": "PBE", "program": "our DFT code", "structure_from": "PBE", "calculation": "small strains", "values": {"bulk modulus": 333, "isotropic shear modulus": 211}, "minus_measured": {"bulk modulus": -2, "isotropic shear modulus": 21}, "vCPU_hours": 5.0, "longest_run": "Our DFT code, PBE relaxation in a fixed cell for the elastic constants (16 atoms, 12×12×12 k-mesh, 11 steps): 9.4 min on 16 vCPUs (Intel Xeon)"}, {"method": "PBEsol", "program": "our DFT code", "structure_from": "PBEsol", "calculation": "small strains", "values": {"bulk modulus": 367, "isotropic shear modulus": 232}, "minus_measured": {"bulk modulus": 32, "isotropic shear modulus": 42}, "vCPU_hours": 4.4, "longest_run": "Our DFT code, PBEsol relaxation in a fixed cell for the elastic constants (16 atoms, 12×12×12 k-mesh, 11 steps): 7.8 min on 16 vCPUs (Intel Xeon)"}, {"method": "PBEsol, Reuss's bound at 300 K, on the crystal relaxed again in that", "program": "Our DFT code; the learned potential PET-OMAD; the learned potential PET-MAD; the learned potential PET-OMat", "relaxed_again_from": "r²SCAN", "calculation": "quasi-harmonic phonons", "values": {"bulk modulus": 348}, "details": {"bulk modulus": "and 360.5 at 0 K without vibrations"}, "minus_measured": {"bulk modulus": 13}, "vCPU_hours": 22, "longest_run": "Our DFT code, PBEsol single point (64 atoms, 60 k-points): 3.6 min on 16 vCPUs (Intel Xeon)", "notes_on_the_results": {"notes": ["The electrons are smeared by 0.25 eV, which can hide an instability that comes from states near the Fermi level. But in the learned potentials PET-OMAD, PET-MAD and PET-OMat, which relax the structure in place of DFT, the crystal has imaginary modes of 97i, 172i and 65i cm⁻¹ at rest or under a slight strain."]}}, {"method": "revPBE", "program": "our DFT code", "structure_from": "revPBE", "calculation": "small strains", "values": {"bulk modulus": 320, "isotropic shear modulus": 203}, "minus_measured": {"bulk modulus": -15, "isotropic shear modulus": 13}, "vCPU_hours": 5.1, "longest_run": "Our DFT code, revPBE relaxation in a fixed cell for the elastic constants (16 atoms, 12×12×12 k-mesh, 12 steps): 12 min on 16 vCPUs (Intel Xeon)"}, {"method": "RPBE", "program": "our DFT code", "structure_from": "RPBE", "calculation": "small strains", "values": {"bulk modulus": 315, "isotropic shear modulus": 200}, "minus_measured": {"bulk modulus": -20, "isotropic shear modulus": 10}, "vCPU_hours": 5.5, "longest_run": "Our DFT code, RPBE relaxation in a fixed cell for the elastic constants (16 atoms, 12×12×12 k-mesh, 12 steps): 10 min on 16 vCPUs (Intel Xeon)"}], "GGAs with dispersion forces": [{"method": "BEEF-vdW", "program": "VASP 6.6.1", "structure_from": "BEEF-vdW", "calculation": "small strains", "values": {"bulk modulus": 320, "isotropic shear modulus": 202}, "minus_measured": {"bulk modulus": -15, "isotropic shear modulus": 12}}, {"method": "optB86b-vdW", "program": "VASP 6.6.1", "structure_from": "optB86b-vdW", "calculation": "small strains", "values": {"bulk modulus": 351, "isotropic shear modulus": 219}, "minus_measured": {"bulk modulus": 16, "isotropic shear modulus": 29}}, {"method": "optB88-vdW", "program": "VASP 6.6.1", "structure_from": "optB88-vdW", "calculation": "small strains", "values": {"bulk modulus": 336, "isotropic shear modulus": 205}, "minus_measured": {"bulk modulus": 1, "isotropic shear modulus": 15}}, {"method": "PBE+D3", "program": "our DFT code", "structure_from": "PBE+D3", "calculation": "small strains", "values": {"bulk modulus": 355, "isotropic shear modulus": 227}, "minus_measured": {"bulk modulus": 20, "isotropic shear modulus": 37}, "vCPU_hours": 4.2, "longest_run": "Our DFT code, PBE+D3 relaxation in a fixed cell for the elastic constants (16 atoms, 12×12×12 k-mesh, 10 steps): 7.6 min on 16 vCPUs (Intel Xeon)"}, {"method": "rev-vdW-DF2", "program": "VASP 6.6.1", "structure_from": "rev-vdW-DF2", "calculation": "small strains", "values": {"bulk modulus": 349, "isotropic shear modulus": 218}, "minus_measured": {"bulk modulus": 14, "isotropic shear modulus": 28}}, {"method": "revPBE+D3", "program": "our DFT code", "structure_from": "revPBE+D3", "calculation": "small strains", "values": {"bulk modulus": 362, "isotropic shear modulus": 234}, "minus_measured": {"bulk modulus": 27, "isotropic shear modulus": 44}, "vCPU_hours": 3.8, "longest_run": "Our DFT code, revPBE+D3 relaxation in a fixed cell for the elastic constants (16 atoms, 12×12×12 k-mesh, 8 steps): 7.5 min on 16 vCPUs (Intel Xeon)"}, {"method": "rVV10", "program": "VASP 6.6.1", "structure_from": "rVV10", "calculation": "small strains", "values": {"bulk modulus": 308, "isotropic shear modulus": 193}, "minus_measured": {"bulk modulus": -27, "isotropic shear modulus": 3}}, {"method": "vdW-DF-cx", "program": "VASP 6.6.1", "structure_from": "vdW-DF-cx", "calculation": "small strains", "values": {"bulk modulus": 362, "isotropic shear modulus": 226}, "minus_measured": {"bulk modulus": 27, "isotropic shear modulus": 36}}, {"method": "vdW-DF3-opt2", "program": "VASP 6.6.1", "structure_from": "vdW-DF3-opt2", "calculation": "small strains", "values": {"bulk modulus": 352, "isotropic shear modulus": 220}, "minus_measured": {"bulk modulus": 17, "isotropic shear modulus": 30}}], "meta-GGAs": [{"method": "MS2", "program": "VASP 6.6.1", "structure_from": "MS2", "calculation": "small strains", "values": {"bulk modulus": 360, "isotropic shear modulus": 225}, "minus_measured": {"bulk modulus": 25, "isotropic shear modulus": 35}}, {"method": "OFR2", "program": "VASP 6.6.1", "structure_from": "OFR2", "calculation": "small strains", "values": {"bulk modulus": 348, "isotropic shear modulus": 213}, "minus_measured": {"bulk modulus": 13, "isotropic shear modulus": 23}}, {"method": "revTPSS", "program": "VASP 6.6.1", "structure_from": "revTPSS", "calculation": "small strains", "values": {"bulk modulus": 355, "isotropic shear modulus": 226}, "minus_measured": {"bulk modulus": 20, "isotropic shear modulus": 36}}, {"method": "r²SCAN", "program": "our DFT code", "structure_from": "r²SCAN", "calculation": "small strains", "values": {"bulk modulus": 358, "isotropic shear modulus": 202}, "minus_measured": {"bulk modulus": 23, "isotropic shear modulus": 12}, "vCPU_hours": 4.2, "H100_GPU_hours": 0.081, "longest_run": "Our DFT code, r²SCAN relaxation in a fixed cell for the elastic constants (16 atoms, 12×12×12 k-mesh, 4 steps): 8.3 min on 4 vCPUs (Intel Xeon Platinum 8259CL)"}, {"method": "r²SCAN+D3", "program": "our DFT code", "structure_from": "r²SCAN+D3", "calculation": "small strains", "values": {"bulk modulus": 369, "isotropic shear modulus": 210}, "minus_measured": {"bulk modulus": 34, "isotropic shear modulus": 20}, "vCPU_hours": 11, "longest_run": "Our DFT code, r²SCAN+D3 relaxation in a fixed cell for the elastic constants (16 atoms, 12×12×12 k-mesh, 16 steps): 10 min on 16 vCPUs (AMD EPYC)"}, {"method": "r²SCAN+D4", "program": "our DFT code", "structure_from": "r²SCAN+D4", "calculation": "small strains", "values": {"bulk modulus": 366, "isotropic shear modulus": 209}, "minus_measured": {"bulk modulus": 31, "isotropic shear modulus": 19}, "vCPU_hours": 15, "longest_run": "Our DFT code, r²SCAN+D4 relaxation in a fixed cell for the elastic constants (16 atoms, 12×12×12 k-mesh, 12 steps): 17 min on 16 vCPUs (Intel Xeon)"}, {"method": "r²SCAN+rVV10", "program": "our DFT code", "structure_from": "r²SCAN+rVV10", "calculation": "small strains", "values": {"bulk modulus": 367, "isotropic shear modulus": 208}, "minus_measured": {"bulk modulus": 32, "isotropic shear modulus": 18}, "vCPU_hours": 16, "longest_run": "Our DFT code, r²SCAN+rVV10 relaxation in a fixed cell for the elastic constants (16 atoms, 12×12×12 k-mesh, 10 steps): 15 min on 16 vCPUs (Intel Xeon)"}], "functionals with a Hubbard U": [{"method": "PBE+U", "program": "our DFT code", "structure_from": "PBE+U", "calculation": "small strains", "magnetic_order_of_its_ground_state": "antiferromagnetic", "values": {"isotropic shear modulus": 140}, "minus_measured": {"isotropic shear modulus": -50}, "vCPU_hours": 4.0, "longest_run": "Our DFT code, PBE+U relaxation in a fixed cell for the elastic constants (32 atoms, 48 k-points, spin-polarised, 6 steps): 3.2 min on 16 vCPUs (Intel Xeon)", "time_is_shared_with": ["PBE+U, Hill's mean", "PBE+U, Reuss's bound, as under hydrostatic pressure"], "notes_on_the_results": {"notes": ["Its relaxed structure has space group Pbcm."]}}, {"method": "PBE+U, Hill's mean", "program": "our DFT code", "structure_from": "PBE+U", "calculation": "small strains", "magnetic_order_of_its_ground_state": "antiferromagnetic", "values": {"bulk modulus": 211}, "minus_measured": {"bulk modulus": -124}, "vCPU_hours": 4.0, "longest_run": "Our DFT code, PBE+U relaxation in a fixed cell for the elastic constants (32 atoms, 48 k-points, spin-polarised, 6 steps): 3.2 min on 16 vCPUs (Intel Xeon)", "time_is_shared_with": ["PBE+U, Reuss's bound, as under hydrostatic pressure", "PBE+U"], "notes_on_the_results": {"notes": ["Its relaxed structure has space group Pbcm."]}}, {"method": "PBE+U, Reuss's bound, as under hydrostatic pressure", "program": "our DFT code", "structure_from": "PBE+U", "calculation": "small strains", "magnetic_order_of_its_ground_state": "antiferromagnetic", "values": {"bulk modulus": 204}, "minus_measured": {"bulk modulus": -131}, "vCPU_hours": 4.0, "longest_run": "Our DFT code, PBE+U relaxation in a fixed cell for the elastic constants (32 atoms, 48 k-points, spin-polarised, 6 steps): 3.2 min on 16 vCPUs (Intel Xeon)", "time_is_shared_with": ["PBE+U, Hill's mean", "PBE+U"], "notes_on_the_results": {"notes": ["Its relaxed structure has space group Pbcm."]}}], "the RPA": [{"method": "RPA", "program": "VASP 6.6.1; our DFT code", "structure_from": "r²SCAN", "calculation": "the RPA on the bulk modulus", "uncertainty_of_the_calculation": {"bulk modulus": 23}, "values": {"bulk modulus": 352}, "minus_measured": {"bulk modulus": 17}}]}, "without_a_value": [{"methods": ["AFQMC on the volume, on r²SCAN in our DFT code"], "why": "Our set-up doesn't run it: As it's set up here, AFQMC walks closed shells at one k-point, so it takes only an insulator without moments, and this crystal isn't one."}, {"methods": ["small strains, on BLYP in our DFT code"], "why": "It ran, and gave no value of this that we count. Its report says: Stiffness: no reliable result. Two cells with opposite strains lie on average 2.75 meV per atom lower than they would if their stress were linear in the strain, so the stresses give no reliable elastic constants. That happens where a strain of that size tips the atoms towards another arrangement."}, {"methods": ["small strains, on vdW-DF2 in VASP"], "why": "It ran, and gave no value of this that we count. Its report says: Stiffness: no reliable result. Two cells with opposite strains lie on average 4.84 meV per atom lower than they would if their stress were linear in the strain, so the stresses give no reliable elastic constants. That happens where a strain of that size tips the atoms towards another arrangement."}, {"methods": ["small strains, on LAK in VASP"], "why": "It ran, and gave no value of this that we count. Its report says: Stiffness: a strain of about 2% moves atoms by up to 0.18 Å, which gains up to 12 meV per atom, so the crystal is unstable or nearly so, and there are no reliable elastic constants."}, {"methods": ["small strains, on r²SCAN in VASP"], "why": "It ran, and gave no value of this that we count. Its report says: Stiffness: no reliable result. Two cells with opposite strains lie on average 4.31 meV per atom lower than they would if their stress were linear in the strain, so the stresses give no reliable elastic constants. That happens where a strain of that size tips the atoms towards another arrangement."}, {"methods": ["small strains in HSE06, on HSE06 in our DFT code"], "why": "It ran, and gave no value of this that we count. Its report says: There are no elastic constants in HSE06. A strained cell's energy doesn't fit a stress that is linear in the strain, as happens near an instability. That was in r²SCAN at HSE06's lattice, where the cells are first relaxed, so none was run in HSE06."}, {"methods": ["small strains in HSE06, on HSE06+D3 in our DFT code"], "why": "It ran, and gave no value of this that we count. Its report says: There are no elastic constants in HSE06+D3. A strained cell's energy doesn't fit a stress that is linear in the strain, as happens near an instability. That was in r²SCAN+rVV10 at HSE06+D3's lattice, where the cells are first relaxed, so none was run in HSE06+D3."}, {"methods": ["small strains in a hybrid, on HSEsol in our DFT code"], "why": "It ran, and gave no value of this that we count. Its report says: There are no elastic constants in HSEsol. A strained cell's energy doesn't fit a stress that is linear in the strain, as happens near an instability. That was in r²SCAN at HSEsol's lattice, where the cells are first relaxed, so none was run in HSEsol."}, {"methods": ["small strains in a hybrid, on PBE0 in our DFT code"], "why": "It ran, and gave no value of this that we count. Its report says: There are no elastic constants in PBE0. A strained cell's energy doesn't fit a stress that is linear in the strain, as happens near an instability. That was in r²SCAN at PBE0's lattice, where the cells are first relaxed, so none was run in PBE0."}, {"methods": ["small strains in a hybrid, on B3LYP in our DFT code"], "why": "It ran, and gave no value of this that we count. Its report says: There are no elastic constants in B3LYP. A strained cell's energy doesn't fit a stress that is linear in the strain, as happens near an instability. That was in r²SCAN at B3LYP's lattice, where the cells are first relaxed, so none was run in B3LYP."}, {"methods": ["small strains in a hybrid, on r²SCANh in our DFT code"], "why": "It ran, and gave no value of this that we count. Its report says: There are no elastic constants in r²SCANh. A strained cell's energy doesn't fit a stress that is linear in the strain, as happens near an instability. That was in r²SCAN at r²SCANh's lattice, where the cells are first relaxed, so none was run in r²SCANh."}, {"methods": ["small strains in a hybrid, on r²SCAN0 in our DFT code"], "why": "It ran, and gave no value of this that we count. Its report says: There are no elastic constants in r²SCAN0. A strained cell's energy doesn't fit a stress that is linear in the strain, as happens near an instability. That was in r²SCAN at r²SCAN0's lattice, where the cells are first relaxed, so none was run in r²SCAN0."}, {"methods": ["quasi-harmonic phonons (functional: r2SCAN), on r²SCAN in our DFT code"], "why": "It ran, and gave no value of this that we count."}, {"methods": ["quasi-harmonic phonons in a learned potential (potential: PET-MAD), on r²SCAN in our DFT code"], "why": "It ran, and gave no value of this that we count. Its report says: Thermal expansion, quasi-harmonic to first order, in the learned potential PET-MAD, which learned r²SCAN: not settled, since on a structure that the potential relaxed and DFT didn't, the crystal's phonons, averaged over its pulls and pushes, have an imaginary mode of 169i cm⁻¹ at q = (0.04, 0, 0.05), which has 89% of its kinetic energy on Mo. It may be unstable, or turn so under a slight strain, but a potential can also invent such a mode."}, {"methods": ["quasi-harmonic phonons in a learned potential (potential: PET-OMAD), on r²SCAN in our DFT code"], "why": "It ran, and gave no value of this that we count. Its report says: Thermal expansion, quasi-harmonic to first order, in the learned potential PET-OMAD, which learned PBEsol: not settled, since on a structure that the potential relaxed and DFT didn't, the crystal's phonons, averaged over its pulls and pushes, have an imaginary mode of 96i cm⁻¹ at q = (0.04, 0, 0.05), which has 92% of its kinetic energy on Mo. It may be unstable, or turn so under a slight strain, but a potential can also invent such a mode."}, {"methods": ["quasi-harmonic phonons in a learned potential (potential: PET-OMat), on r²SCAN in our DFT code"], "why": "It ran, and gave no value of this that we count. Its report says: Thermal expansion, quasi-harmonic to first order, in the learned potential PET-OMat, which learned PBE: not settled, since on a structure that the potential relaxed and DFT didn't, the crystal's phonons, averaged over its pulls and pushes, have an imaginary mode of 68i cm⁻¹ at q = (0.04, 0, 0.05), which has 95% of its kinetic energy on Mo. It may be unstable, or turn so under a slight strain, but a potential can also invent such a mode."}, {"methods": ["small strains, on SCAN in VASP"], "why": "It ran, and gave no value of this that we count. Its report says: Stiffness: no reliable result. Two cells with opposite strains lie on average 5.72 meV per atom lower than they would if their stress were linear in the strain, so the stresses give no reliable elastic constants. That happens where a strain of that size tips the atoms towards another arrangement."}]}